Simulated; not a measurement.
{"formula": "DyVO4", "space_group": "I4_1/amd", "property": "cell", "units": {"volume": "Å³ per atom", "a": "Å", "c": "Å"}, "notes": ["The measured volume is a single paper's, mostly at room temperature, and other papers' can differ from it by 1 or 2%.", "A calculated cell leaves out zero-point and thermal expansion, unless its method names them.", "The starting structure is a measured one from the Crystallography Open Database, with 12 atoms in the primitive cell.", "Our PAW files hold the 4f electrons of Dy in the core, as those of a trivalent ion, so its 4f moments and levels are left out unless a method treats that shell by name.", "The ground states with a U are in PBE+U (U = 2.4 eV on V).", "A method without structure_from relaxed the crystal itself. Its time sums all of its runs on this crystal, with any search of magnetic orders. A method with structure_from starts from that ground state, whose runs its time leaves out, and so does one with relaxed_again_from, which then relaxes the crystal by its own method. Runs on elements and free atoms, which many crystals share, are mostly left out too. Machines differ, so like runs' times can differ severalfold. K-points are counted before symmetry."], "measured": [{"quantity": "volume", "value": 13.42, "conditions": "at an unlisted temperature", "source": "Fuess and Kallel, Journal of Solid State Chemistry 5, 11, 1972; COD 1526060"}, {"quantity": "a", "value": 7.143, "conditions": "at an unlisted temperature", "source": "Fuess and Kallel, Journal of Solid State Chemistry 5, 11, 1972; COD 1526060"}, {"quantity": "c", "value": 6.313, "conditions": "at an unlisted temperature", "source": "Fuess and Kallel, Journal of Solid State Chemistry 5, 11, 1972; COD 1526060"}], "calculated": {"the local density approximation": [{"method": "LDA", "program": "our DFT code", "values": {"volume": 12.72, "a": 7.033, "c": 6.173}, "minus_measured": {"volume": -0.7, "a": -0.11, "c": -0.14}, "volume_above_measured_percent": -5.2, "vCPU_hours": 0.041, "longest_run": "Our DFT code, LDA relaxation (12 atoms, 4×4×4 k-mesh, 5 steps): 14 s on 4 vCPUs (Intel Xeon)"}], "GGAs": [{"method": "AM05", "program": "VASP 6.6.1", "values": {"volume": 13.18, "a": 7.125, "c": 6.233}, "minus_measured": {"volume": -0.24, "a": -0.018, "c": -0.08}, "volume_above_measured_percent": -1.8}, {"method": "BLYP", "program": "our DFT code", "values": {"volume": 13.98, "a": 7.256, "c": 6.374}, "minus_measured": {"volume": 0.56, "a": 0.113, "c": 0.061}, "volume_above_measured_percent": 4.2, "vCPU_hours": 0.051, "longest_run": "Our DFT code, BLYP relaxation (12 atoms, 4×4×4 k-mesh, 6 steps): 17 s on 4 vCPUs (Intel Xeon)"}, {"method": "PBE", "program": "VASP 6.6.1", "values": {"volume": 13.6, "a": 7.193, "c": 6.307}, "minus_measured": {"volume": 0.18, "a": 0.05, "c": -0.006}, "volume_above_measured_percent": 1.3}, {"method": "PBE", "program": "our DFT code", "values": {"volume": 13.6, "a": 7.195, "c": 6.306}, "minus_measured": {"volume": 0.18, "a": 0.052, "c": -0.007}, "volume_above_measured_percent": 1.3, "vCPU_hours": 0.041, "longest_run": "Our DFT code, PBE relaxation (12 atoms, 4×4×4 k-mesh, 6 steps): 14 s on 4 vCPUs (Intel Xeon)"}, {"method": "PBEsol", "program": "our DFT code", "values": {"volume": 13.11, "a": 7.108, "c": 6.229}, "minus_measured": {"volume": -0.31, "a": -0.035, "c": -0.084}, "volume_above_measured_percent": -2.3, "vCPU_hours": 0.048, "longest_run": "Our DFT code, PBEsol relaxation (12 atoms, 4×4×4 k-mesh, 6 steps): 16 s on 4 vCPUs (Intel Xeon)"}, {"method": "PBEsol", "program": "VASP 6.6.1", "values": {"volume": 13.12, "a": 7.108, "c": 6.231}, "minus_measured": {"volume": -0.3, "a": -0.035, "c": -0.082}, "volume_above_measured_percent": -2.3}, {"method": "revPBE", "program": "our DFT code", "values": {"volume": 13.9, "a": 7.252, "c": 6.342}, "minus_measured": {"volume": 0.48, "a": 0.109, "c": 0.029}, "volume_above_measured_percent": 3.6, "vCPU_hours": 0.048, "longest_run": "Our DFT code, revPBE relaxation (12 atoms, 4×4×4 k-mesh, 6 steps): 17 s on 4 vCPUs (Intel Xeon)"}, {"method": "RPBE", "program": "our DFT code", "values": {"volume": 14.01, "a": 7.274, "c": 6.356}, "minus_measured": {"volume": 0.59, "a": 0.131, "c": 0.043}, "volume_above_measured_percent": 4.4, "vCPU_hours": 0.037, "longest_run": "Our DFT code, RPBE relaxation (12 atoms, 4×4×4 k-mesh, 7 steps): 10 s on 4 vCPUs (AMD EPYC)"}, {"method": "PBEsol, at 300 K with vibrations, on the crystal relaxed again in that", "program": "Our DFT code; the learned potential PET-OMat; the learned potential PET-MAD", "relaxed_again_from": "r²SCAN", "calculation": "quasi-harmonic phonons", "caution": "Some of these results are doubtful; see the notes after them.", "values": {"volume": 13.2}, "details": {"volume": "and 13.11 without them"}, "minus_measured": {"volume": -0.22}, "vCPU_hours": 3.2, "longest_run": "Our DFT code, PBEsol single point (48 atoms, 32 k-points): 53 s on 16 vCPUs (Intel Xeon)", "notes_on_the_results": {"notes": ["In DFT the crystal is stable at the wavevectors that were calculated, at the volume that it has at rest. But in the learned potential PET-OMat, which relaxes the structure in place of DFT, the crystal has an imaginary mode of 36i cm⁻¹ at rest or under a slight strain."]}}], "GGAs with dispersion forces": [{"method": "BEEF-vdW", "program": "VASP 6.6.1", "values": {"volume": 13.77, "a": 7.22, "c": 6.343}, "minus_measured": {"volume": 0.35, "a": 0.077, "c": 0.03}, "volume_above_measured_percent": 2.6}, {"method": "optB86b-vdW", "program": "VASP 6.6.1", "values": {"volume": 13.33, "a": 7.136, "c": 6.28}, "minus_measured": {"volume": -0.09, "a": -0.007, "c": -0.033}, "volume_above_measured_percent": -0.7}, {"method": "optB88-vdW", "program": "VASP 6.6.1", "values": {"volume": 13.44, "a": 7.153, "c": 6.304}, "minus_measured": {"volume": 0.02, "a": 0.01, "c": -0.009}, "volume_above_measured_percent": 0.1}, {"method": "PBE+D3", "program": "our DFT code", "values": {"volume": 13.34, "a": 7.14, "c": 6.283}, "minus_measured": {"volume": -0.08, "a": -0.003, "c": -0.03}, "volume_above_measured_percent": -0.6, "vCPU_hours": 0.057, "longest_run": "Our DFT code, PBE+D3 relaxation (12 atoms, 4×4×4 k-mesh, 7 steps): 19 s on 4 vCPUs (Intel Xeon)"}, {"method": "rev-vdW-DF2", "program": "VASP 6.6.1", "values": {"volume": 13.36, "a": 7.142, "c": 6.285}, "minus_measured": {"volume": -0.06, "a": -0.001, "c": -0.028}, "volume_above_measured_percent": -0.5}, {"method": "revPBE+D3", "program": "our DFT code", "values": {"volume": 13.38, "a": 7.142, "c": 6.297}, "minus_measured": {"volume": -0.04, "a": -0.001, "c": -0.016}, "volume_above_measured_percent": -0.3, "vCPU_hours": 0.047, "longest_run": "Our DFT code, revPBE+D3 relaxation (12 atoms, 4×4×4 k-mesh, 7 steps): 19 s on 4 vCPUs (Intel Xeon)"}, {"method": "rVV10", "program": "VASP 6.6.1", "values": {"volume": 13.69, "a": 7.19, "c": 6.353}, "minus_measured": {"volume": 0.27, "a": 0.047, "c": 0.04}, "volume_above_measured_percent": 2.0}, {"method": "vdW-DF-cx", "program": "VASP 6.6.1", "values": {"volume": 13.22, "a": 7.121, "c": 6.257}, "minus_measured": {"volume": -0.2, "a": -0.022, "c": -0.056}, "volume_above_measured_percent": -1.5}, {"method": "vdW-DF2", "program": "VASP 6.6.1", "values": {"volume": 14.2, "a": 7.273, "c": 6.441}, "minus_measured": {"volume": 0.78, "a": 0.13, "c": 0.128}, "volume_above_measured_percent": 5.8}, {"method": "vdW-DF3-opt2", "program": "VASP 6.6.1", "values": {"volume": 13.29, "a": 7.13, "c": 6.275}, "minus_measured": {"volume": -0.13, "a": -0.013, "c": -0.038}, "volume_above_measured_percent": -1.0}], "meta-GGAs": [{"method": "LAK", "program": "VASP 6.6.1", "values": {"volume": 13.53, "a": 7.158, "c": 6.337}, "minus_measured": {"volume": 0.11, "a": 0.015, "c": 0.024}, "volume_above_measured_percent": 0.8}, {"method": "MS2", "program": "VASP 6.6.1", "values": {"volume": 13.17, "a": 7.11, "c": 6.253}, "minus_measured": {"volume": -0.25, "a": -0.033, "c": -0.06}, "volume_above_measured_percent": -1.9}, {"method": "revTPSS", "program": "VASP 6.6.1", "values": {"volume": 13.38, "a": 7.154, "c": 6.276}, "minus_measured": {"volume": -0.04, "a": 0.011, "c": -0.037}, "volume_above_measured_percent": -0.3}, {"method": "r²SCAN", "program": "our DFT code", "values": {"volume": 13.25, "a": 7.121, "c": 6.269}, "minus_measured": {"volume": -0.17, "a": -0.022, "c": -0.044}, "volume_above_measured_percent": -1.3, "vCPU_hours": 0.051, "longest_run": "Our DFT code, r²SCAN relaxation (12 atoms, 4×4×4 k-mesh, 5 steps): 16 s on 4 vCPUs (AMD EPYC)"}, {"method": "r²SCAN", "program": "VASP 6.6.1", "values": {"volume": 13.27, "a": 7.123, "c": 6.276}, "minus_measured": {"volume": -0.15, "a": -0.02, "c": -0.037}, "volume_above_measured_percent": -1.2}, {"method": "r²SCAN+D3", "program": "our DFT code", "values": {"volume": 13.14, "a": 7.099, "c": 6.257}, "minus_measured": {"volume": -0.28, "a": -0.044, "c": -0.056}, "volume_above_measured_percent": -2.1, "vCPU_hours": 0.067, "longest_run": "Our DFT code, r²SCAN+D3 single point (12 atoms, 4×4×4 k-mesh, spin-polarised): 16 s on 4 vCPUs (Intel Xeon)"}, {"method": "r²SCAN+D4", "program": "our DFT code", "values": {"volume": 13.16, "a": 7.102, "c": 6.26}, "minus_measured": {"volume": -0.26, "a": -0.041, "c": -0.053}, "volume_above_measured_percent": -2.0, "vCPU_hours": 0.066, "longest_run": "Our DFT code, r²SCAN+D4 single point (12 atoms, 4×4×4 k-mesh, spin-polarised): 16 s on 4 vCPUs (Intel Xeon)"}, {"method": "r²SCAN+rVV10", "program": "our DFT code", "values": {"volume": 13.12, "a": 7.095, "c": 6.258}, "minus_measured": {"volume": -0.3, "a": -0.048, "c": -0.055}, "volume_above_measured_percent": -2.2, "vCPU_hours": 0.11, "longest_run": "Our DFT code, r²SCAN+rVV10 relaxation (12 atoms, 4×4×4 k-mesh, 6 steps): 38 s on 4 vCPUs (Intel Xeon)"}, {"method": "SCAN", "program": "VASP 6.6.1", "values": {"volume": 13.11, "a": 7.09, "c": 6.26}, "minus_measured": {"volume": -0.31, "a": -0.053, "c": -0.053}, "volume_above_measured_percent": -2.3}, {"method": "r²SCAN, at 300 K with vibrations", "program": "Our DFT code; the learned potential PET-OMat; the learned potential PET-MAD", "structure_from": "r²SCAN", "calculation": "quasi-harmonic phonons", "caution": "Some of these results are doubtful; see the notes after them.", "values": {"volume": 13.33}, "details": {"volume": "and 13.25 without them"}, "minus_measured": {"volume": -0.09}, "vCPU_hours": 8.3, "longest_run": "Our DFT code, r²SCAN single point (48 atoms, 32 k-points): 1.8 min on 16 vCPUs (Intel Xeon)", "notes_on_the_results": {"notes": ["In DFT the crystal is stable at the wavevectors that were calculated, at the volume that it has at rest. But in the learned potential PET-OMat, which relaxes the structure in place of DFT, the crystal has an imaginary mode of 36i cm⁻¹ at rest or under a slight strain."]}}], "functionals with a Hubbard U": [{"method": "PBE+U", "program": "our DFT code", "values": {"volume": 13.62, "a": 7.193, "c": 6.317}, "minus_measured": {"volume": 0.2, "a": 0.05, "c": 0.004}, "volume_above_measured_percent": 1.5, "vCPU_hours": 0.062, "longest_run": "Our DFT code, PBE+U single point with band energies (12 atoms, 256 k-points, bands at 60 k-points): 13 s on 4 vCPUs (Intel Xeon)"}], "hybrid functionals": [{"method": "B3LYP", "program": "our DFT code", "values": {"volume": 13.58, "a": 7.182, "c": 6.318}, "minus_measured": {"volume": 0.16, "a": 0.039, "c": 0.005}, "volume_above_measured_percent": 1.2, "vCPU_hours": 0.3, "longest_run": "Our DFT code, B3LYP relaxation (12 atoms, 3×3×3 k-mesh, 5 steps): 33 s on 16 vCPUs (AMD EPYC)"}, {"method": "HSE06", "program": "our DFT code", "values": {"volume": 13.23, "a": 7.127, "c": 6.253}, "minus_measured": {"volume": -0.19, "a": -0.016, "c": -0.06}, "volume_above_measured_percent": -1.4, "vCPU_hours": 0.34, "longest_run": "Our DFT code, HSE06 relaxation (12 atoms, 3×3×3 k-mesh, 4 steps): 43 s on 16 vCPUs (Intel Xeon)"}, {"method": "HSE06+D3", "program": "our DFT code", "values": {"volume": 12.94, "a": 7.064, "c": 6.223}, "minus_measured": {"volume": -0.48, "a": -0.079, "c": -0.09}, "volume_above_measured_percent": -3.6, "vCPU_hours": 0.47, "longest_run": "Our DFT code, HSE06+D3 relaxation (12 atoms, 3×3×3 k-mesh, 5 steps): 56 s on 16 vCPUs (Intel Xeon)"}, {"method": "HSEsol", "program": "our DFT code", "values": {"volume": 12.9, "a": 7.064, "c": 6.206}, "minus_measured": {"volume": -0.52, "a": -0.079, "c": -0.107}, "volume_above_measured_percent": -3.9, "vCPU_hours": 0.53, "longest_run": "Our DFT code, HSEsol relaxation (12 atoms, 3×3×3 k-mesh, 5 steps): 92 s on 16 vCPUs (AMD EPYC)"}, {"method": "PBE0", "program": "our DFT code", "values": {"volume": 13.23, "a": 7.125, "c": 6.254}, "minus_measured": {"volume": -0.19, "a": -0.018, "c": -0.059}, "volume_above_measured_percent": -1.4, "vCPU_hours": 0.39, "longest_run": "Our DFT code, PBE0 single point with band energies (12 atoms, 32 k-points, bands at 1 k-point): 37 s on 16 vCPUs (AMD EPYC)"}, {"method": "r²SCAN0", "program": "our DFT code", "values": {"volume": 13.04, "a": 7.083, "c": 6.24}, "minus_measured": {"volume": -0.38, "a": -0.06, "c": -0.073}, "volume_above_measured_percent": -2.8, "vCPU_hours": 1.0, "longest_run": "Our DFT code, r²SCAN0 relaxation (12 atoms, 3×3×3 k-mesh, 6 steps): 3.2 min on 16 vCPUs (AMD EPYC)"}, {"method": "r²SCANh", "program": "our DFT code", "values": {"volume": 13.16, "a": 7.105, "c": 6.256}, "minus_measured": {"volume": -0.26, "a": -0.038, "c": -0.057}, "volume_above_measured_percent": -2.0, "vCPU_hours": 0.16, "H100_GPU_hours": 0.0072, "longest_run": "Our DFT code, r²SCANh relaxation (12 atoms, 3×3×3 k-mesh, 5 steps): 26 s on one H100 GPU"}]}, "without_a_value": [{"methods": ["r²SCAN in ABINIT"], "why": "Our set-up doesn't run it."}, {"methods": ["r²SCAN-L in VASP"], "why": "Our set-up doesn't run it."}, {"methods": ["OFR2 in VASP"], "why": "Our set-up doesn't run it."}, {"methods": ["AFQMC on the volume, on r²SCAN in our DFT code"], "why": "Our set-up doesn't run it: AFQMC isn't set up for Dy, for want of an atomic dataset with which its Hartree–Fock and RPA parts are known to be sound."}]}